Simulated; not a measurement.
{"formula": "Si", "space_group": "Fd-3m", "property": "stiffness", "units": {"bulk modulus": "GPa", "isotropic shear modulus": "GPa", "isotropic Young's modulus": "GPa", "elastic constant C₁₁": "GPa", "elastic constant C₁₂": "GPa", "elastic constant C₄₄": "GPa", "hardness": "GPa"}, "notes": ["Crystals usually soften as they warm, so a modulus that is measured at room temperature tends to lie below the true one at 0 K.", "A hardness depends on the load, and on the sample's defects and grain size.", "The starting structure is a measured one from the Crystallography Open Database, with 2 atoms in the primitive cell.", "A method without structure_from relaxed the crystal itself. Its time sums all of its runs on this crystal, with any search of magnetic orders. A method with structure_from starts from that ground state, whose runs its time leaves out, and so does one with relaxed_again_from, which then relaxes the crystal by its own method. Runs on elements and free atoms, which many crystals share, are mostly left out too. Machines differ, so like runs' times can differ severalfold. K-points are counted before symmetry."], "measured": [{"quantity": "bulk modulus", "value": 97.8, "conditions": "at 298 K", "source": "quoted by Lin et al., arXiv:2412.18482, 2024"}, {"quantity": "isotropic shear modulus", "value": 66.5, "source": "quoted by Toher et al., arXiv:1611.05714, 2016"}, {"quantity": "isotropic Young's modulus", "value": 160, "conditions": "roughly", "source": "quoted by Kang et al., arXiv:1911.11281, 2019"}, {"quantity": "isotropic Poisson's ratio", "value": 0.223, "source": "quoted by Toher et al., arXiv:1611.05714, 2016"}, {"quantity": "elastic constant C₁₁", "value": 165.6, "conditions": "at 298 K", "source": "quoted by Lin et al., arXiv:2412.18482, 2024"}, {"quantity": "elastic constant C₁₂", "value": 63.9, "conditions": "at 298 K", "source": "quoted by Lin et al., arXiv:2412.18482, 2024"}, {"quantity": "elastic constant C₄₄", "value": 79.5, "conditions": "at 298 K", "source": "quoted by Lin et al., arXiv:2412.18482, 2024"}, {"quantity": "hardness", "value": 12, "conditions": "under a load of 0.5 N, at room temperature, by Vickers indentation, on the (111) face of a single crystal", "source": "Yonenaga, Chemistry for Sustainable Development, 2001"}], "calculated": {"learned potentials": [{"method": "PET-MAD, Reuss's bound at 300 K, on a structure that the potential relaxed and DFT didn't", "program": "the learned potential PET-MAD", "relaxed_again_from": "r²SCAN", "calculation": "quasi-harmonic phonons in a learned potential", "values": {"bulk modulus": 85.1}, "details": {"bulk modulus": "and 87.6 at 0 K without vibrations"}, "minus_measured": {"bulk modulus": -12.7}, "vCPU_hours": 0.063, "longest_run": "The learned potential PET-MAD, relaxation, and quasi-harmonic phonons in supercells (2-atom unit cell): 44 s on 4 vCPUs (AMD EPYC)"}, {"method": "PET-OMAD, Reuss's bound at 300 K, on a structure that the potential relaxed and DFT didn't", "program": "the learned potential PET-OMAD", "relaxed_again_from": "r²SCAN", "calculation": "quasi-harmonic phonons in a learned potential", "values": {"bulk modulus": 86.5}, "details": {"bulk modulus": "and 88.2 at 0 K without vibrations"}, "minus_measured": {"bulk modulus": -11.3}, "vCPU_hours": 0.052, "longest_run": "The learned potential PET-OMAD, relaxation, and quasi-harmonic phonons in supercells (2-atom unit cell): 33 s on 4 vCPUs (AMD EPYC)"}, {"method": "PET-OMat, Reuss's bound at 300 K, on a structure that the potential relaxed and DFT didn't", "program": "the learned potential PET-OMat", "relaxed_again_from": "r²SCAN", "calculation": "quasi-harmonic phonons in a learned potential", "values": {"bulk modulus": 85.0}, "details": {"bulk modulus": "and 86.5 at 0 K without vibrations"}, "minus_measured": {"bulk modulus": -12.8}, "vCPU_hours": 0.056, "longest_run": "The learned potential PET-OMat, relaxation, and quasi-harmonic phonons in supercells (2-atom unit cell): 38 s on 4 vCPUs (AMD EPYC)"}], "the local density approximation": [{"method": "LDA", "program": "our DFT code", "structure_from": "LDA", "calculation": "small strains", "values": {"bulk modulus": 96.5, "isotropic shear modulus": 63.1, "isotropic Young's modulus": 155, "isotropic Poisson's ratio": 0.232, "elastic constant C₁₁": 161, "elastic constant C₁₂": 64.3, "elastic constant C₄₄": 75.4}, "minus_measured": {"bulk modulus": -1.3, "isotropic shear modulus": -3.4, "isotropic Young's modulus": -5, "isotropic Poisson's ratio": 0.009, "elastic constant C₁₁": -5, "elastic constant C₁₂": 0.4, "elastic constant C₄₄": -4.1}, "vCPU_hours": 0.049, "longest_run": "Our DFT code, LDA relaxation in a fixed cell for the elastic constants (2 atoms, 21×21×21 k-mesh, 3 steps): 6 s on 16 vCPUs (Intel Xeon)"}], "GGAs": [{"method": "AM05", "program": "VASP 6.6.1", "structure_from": "AM05", "calculation": "small strains", "values": {"bulk modulus": 92.5, "isotropic shear modulus": 62.1, "isotropic Young's modulus": 152, "isotropic Poisson's ratio": 0.226, "elastic constant C₁₁": 156, "elastic constant C₁₂": 60.7, "elastic constant C₄₄": 74.2}, "minus_measured": {"bulk modulus": -5.3, "isotropic shear modulus": -4.4, "isotropic Young's modulus": -8, "isotropic Poisson's ratio": 0.003, "elastic constant C₁₁": -10, "elastic constant C₁₂": -3.2, "elastic constant C₄₄": -5.3}}, {"method": "BLYP", "program": "our DFT code", "structure_from": "BLYP", "calculation": "small strains", "values": {"bulk modulus": 78.2, "isotropic shear modulus": 63.7, "isotropic Young's modulus": 150, "isotropic Poisson's ratio": 0.18, "elastic constant C₁₁": 145, "elastic constant C₁₂": 44.9, "elastic constant C₄₄": 74.8}, "minus_measured": {"bulk modulus": -19.6, "isotropic shear modulus": -2.8, "isotropic Young's modulus": -10, "isotropic Poisson's ratio": -0.043, "elastic constant C₁₁": -21, "elastic constant C₁₂": -19.0, "elastic constant C₄₄": -4.7}, "vCPU_hours": 0.02, "longest_run": "Our DFT code, BLYP relaxation in a fixed cell for the elastic constants (2 atoms, 11×11×11 k-mesh, 3 steps): 9 s on 4 vCPUs (Intel Xeon)"}, {"method": "PBE", "program": "our DFT code", "structure_from": "PBE", "calculation": "small strains", "values": {"bulk modulus": 88.8, "isotropic shear modulus": 62.3, "isotropic Young's modulus": 151, "isotropic Poisson's ratio": 0.216, "elastic constant C₁₁": 153, "elastic constant C₁₂": 56.8, "elastic constant C₄₄": 74.1}, "minus_measured": {"bulk modulus": -9.0, "isotropic shear modulus": -4.2, "isotropic Young's modulus": -9, "isotropic Poisson's ratio": -0.007, "elastic constant C₁₁": -13, "elastic constant C₁₂": -7.1, "elastic constant C₄₄": -5.4}, "vCPU_hours": 0.0078, "longest_run": "Our DFT code, PBE relaxation in a fixed cell for the elastic constants (2 atoms, 11×11×11 k-mesh, 3 steps): 4 s on 4 vCPUs (Intel Xeon)"}, {"method": "PBEsol", "program": "our DFT code", "structure_from": "PBEsol", "calculation": "small strains", "values": {"bulk modulus": 93.8, "isotropic shear modulus": 61.4, "isotropic Young's modulus": 151, "isotropic Poisson's ratio": 0.231, "elastic constant C₁₁": 156, "elastic constant C₁₂": 62.4, "elastic constant C₄₄": 73.5}, "minus_measured": {"bulk modulus": -4.0, "isotropic shear modulus": -5.1, "isotropic Young's modulus": -9, "isotropic Poisson's ratio": 0.008, "elastic constant C₁₁": -10, "elastic constant C₁₂": -1.5, "elastic constant C₄₄": -6.0}, "vCPU_hours": 0.013, "longest_run": "Our DFT code, PBEsol relaxation in a fixed cell for the elastic constants (2 atoms, 11×11×11 k-mesh, 3 steps): 8 s on 4 vCPUs (Intel Xeon)"}, {"method": "PBEsol, Reuss's bound at 300 K, on the crystal relaxed again in that", "program": "Our DFT code; the learned potential PET-OMAD; the learned potential PET-MAD; the learned potential PET-OMat", "relaxed_again_from": "r²SCAN", "calculation": "quasi-harmonic phonons", "notes": ["Learned potentials only chose its wavevectors and screened its stability."], "values": {"bulk modulus": 92.1}, "details": {"bulk modulus": "and 93.8 at 0 K without vibrations"}, "minus_measured": {"bulk modulus": -5.7}, "vCPU_hours": 0.96, "longest_run": "Our DFT code, PBEsol single point (12 atoms, 294 k-points): 16 s on 16 vCPUs (Intel Xeon)"}, {"method": "revPBE", "program": "our DFT code", "structure_from": "revPBE", "calculation": "small strains", "values": {"bulk modulus": 86.1, "isotropic shear modulus": 62.1, "isotropic Young's modulus": 150, "isotropic Poisson's ratio": 0.209, "elastic constant C₁₁": 150, "elastic constant C₁₂": 54.0, "elastic constant C₄₄": 73.7}, "minus_measured": {"bulk modulus": -11.7, "isotropic shear modulus": -4.4, "isotropic Young's modulus": -10, "isotropic Poisson's ratio": -0.014, "elastic constant C₁₁": -16, "elastic constant C₁₂": -9.9, "elastic constant C₄₄": -5.8}, "vCPU_hours": 0.0067, "longest_run": "Our DFT code, revPBE relaxation in a fixed cell for the elastic constants (2 atoms, 11×11×11 k-mesh, 3 steps): 3 s on 4 vCPUs (Intel Xeon)"}, {"method": "RPBE", "program": "our DFT code", "structure_from": "RPBE", "calculation": "small strains", "values": {"bulk modulus": 85.0, "isotropic shear modulus": 62.1, "isotropic Young's modulus": 150, "isotropic Poisson's ratio": 0.206, "elastic constant C₁₁": 149, "elastic constant C₁₂": 52.9, "elastic constant C₄₄": 73.6}, "minus_measured": {"bulk modulus": -12.8, "isotropic shear modulus": -4.4, "isotropic Young's modulus": -10, "isotropic Poisson's ratio": -0.017, "elastic constant C₁₁": -17, "elastic constant C₁₂": -11.0, "elastic constant C₄₄": -5.9}, "vCPU_hours": 0.0089, "longest_run": "Our DFT code, RPBE relaxation in a fixed cell for the elastic constants (2 atoms, 11×11×11 k-mesh, 3 steps): 4 s on 4 vCPUs (Intel Xeon)"}], "GGAs with dispersion forces": [{"method": "BEEF-vdW", "program": "VASP 6.6.1", "structure_from": "BEEF-vdW", "calculation": "small strains", "values": {"bulk modulus": 90.5, "isotropic shear modulus": 65.2, "isotropic Young's modulus": 158, "isotropic Poisson's ratio": 0.209, "elastic constant C₁₁": 157, "elastic constant C₁₂": 57.1, "elastic constant C₄₄": 77.8}, "minus_measured": {"bulk modulus": -7.3, "isotropic shear modulus": -1.3, "isotropic Young's modulus": -2, "isotropic Poisson's ratio": -0.014, "elastic constant C₁₁": -9, "elastic constant C₁₂": -6.8, "elastic constant C₄₄": -1.7}}, {"method": "optB86b-vdW", "program": "VASP 6.6.1", "structure_from": "optB86b-vdW", "calculation": "small strains", "values": {"bulk modulus": 90.8, "isotropic shear modulus": 62.6, "isotropic Young's modulus": 153, "isotropic Poisson's ratio": 0.22, "elastic constant C₁₁": 154, "elastic constant C₁₂": 59.1, "elastic constant C₄₄": 75.3}, "minus_measured": {"bulk modulus": -7.0, "isotropic shear modulus": -3.9, "isotropic Young's modulus": -7, "isotropic Poisson's ratio": -0.003, "elastic constant C₁₁": -12, "elastic constant C₁₂": -4.8, "elastic constant C₄₄": -4.2}}, {"method": "optB88-vdW", "program": "VASP 6.6.1", "structure_from": "optB88-vdW", "calculation": "small strains", "values": {"bulk modulus": 88.3, "isotropic shear modulus": 63.6, "isotropic Young's modulus": 154, "isotropic Poisson's ratio": 0.21, "elastic constant C₁₁": 153, "elastic constant C₁₂": 56.0, "elastic constant C₄₄": 76.3}, "minus_measured": {"bulk modulus": -9.5, "isotropic shear modulus": -2.9, "isotropic Young's modulus": -6, "isotropic Poisson's ratio": -0.013, "elastic constant C₁₁": -13, "elastic constant C₁₂": -7.9, "elastic constant C₄₄": -3.2}}, {"method": "PBE+D3", "program": "our DFT code", "structure_from": "PBE+D3", "calculation": "small strains", "values": {"bulk modulus": 91.8, "isotropic shear modulus": 63.3, "isotropic Young's modulus": 154, "isotropic Poisson's ratio": 0.219, "elastic constant C₁₁": 156, "elastic constant C₁₂": 59.8, "elastic constant C₄₄": 76.2}, "minus_measured": {"bulk modulus": -6.0, "isotropic shear modulus": -3.2, "isotropic Young's modulus": -6, "isotropic Poisson's ratio": -0.004, "elastic constant C₁₁": -10, "elastic constant C₁₂": -4.1, "elastic constant C₄₄": -3.3}, "vCPU_hours": 0.013, "longest_run": "Our DFT code, PBE+D3 relaxation in a fixed cell for the elastic constants (2 atoms, 11×11×11 k-mesh, 3 steps): 7 s on 4 vCPUs (Intel Xeon)"}, {"method": "rev-vdW-DF2", "program": "VASP 6.6.1", "structure_from": "rev-vdW-DF2", "calculation": "small strains", "values": {"bulk modulus": 90.3, "isotropic shear modulus": 62.5, "isotropic Young's modulus": 152, "isotropic Poisson's ratio": 0.219, "elastic constant C₁₁": 153, "elastic constant C₁₂": 58.7, "elastic constant C₄₄": 75.2}, "minus_measured": {"bulk modulus": -7.5, "isotropic shear modulus": -4.0, "isotropic Young's modulus": -8, "isotropic Poisson's ratio": -0.004, "elastic constant C₁₁": -13, "elastic constant C₁₂": -5.2, "elastic constant C₄₄": -4.3}}, {"method": "revPBE+D3", "program": "our DFT code", "structure_from": "revPBE+D3", "calculation": "small strains", "caution": "Some of these results are doubtful; see the notes after them.", "values": {"bulk modulus": 93.9, "isotropic shear modulus": 64.1, "isotropic Young's modulus": 157, "isotropic Poisson's ratio": 0.222, "elastic constant C₁₁": 158, "elastic constant C₁₂": 61.9, "elastic constant C₄₄": 77.9}, "minus_measured": {"bulk modulus": -3.9, "isotropic shear modulus": -2.4, "isotropic Young's modulus": -3, "isotropic Poisson's ratio": -0.001, "elastic constant C₁₁": -8, "elastic constant C₁₂": -2.0, "elastic constant C₄₄": -1.6}, "vCPU_hours": 0.0067, "longest_run": "Our DFT code, revPBE+D3 relaxation in a fixed cell for the elastic constants (2 atoms, 11×11×11 k-mesh, 3 steps): 3 s on 4 vCPUs (Intel Xeon)", "notes_on_the_results": {"notes": ["D3's coefficients change steeply with this crystal's size, which may have given it a false cell, energy, modulus or magnetic order."]}}, {"method": "rVV10", "program": "VASP 6.6.1", "structure_from": "rVV10", "calculation": "small strains", "values": {"bulk modulus": 85.9, "isotropic shear modulus": 63.2, "isotropic Young's modulus": 152, "isotropic Poisson's ratio": 0.204, "elastic constant C₁₁": 150, "elastic constant C₁₂": 53.7, "elastic constant C₄₄": 75.7}, "minus_measured": {"bulk modulus": -11.9, "isotropic shear modulus": -3.3, "isotropic Young's modulus": -8, "isotropic Poisson's ratio": -0.019, "elastic constant C₁₁": -16, "elastic constant C₁₂": -10.2, "elastic constant C₄₄": -3.8}}, {"method": "vdW-DF-cx", "program": "VASP 6.6.1", "structure_from": "vdW-DF-cx", "calculation": "small strains", "values": {"bulk modulus": 92.4, "isotropic shear modulus": 61.8, "isotropic Young's modulus": 152, "isotropic Poisson's ratio": 0.227, "elastic constant C₁₁": 155, "elastic constant C₁₂": 61.3, "elastic constant C₄₄": 74.5}, "minus_measured": {"bulk modulus": -5.4, "isotropic shear modulus": -4.7, "isotropic Young's modulus": -8, "isotropic Poisson's ratio": 0.004, "elastic constant C₁₁": -11, "elastic constant C₁₂": -2.6, "elastic constant C₄₄": -5.0}}, {"method": "vdW-DF2", "program": "VASP 6.6.1", "structure_from": "vdW-DF2", "calculation": "small strains", "values": {"bulk modulus": 78.1, "isotropic shear modulus": 63.8, "isotropic Young's modulus": 150, "isotropic Poisson's ratio": 0.179, "elastic constant C₁₁": 144, "elastic constant C₁₂": 45.0, "elastic constant C₄₄": 75.5}, "minus_measured": {"bulk modulus": -19.7, "isotropic shear modulus": -2.7, "isotropic Young's modulus": -10, "isotropic Poisson's ratio": -0.044, "elastic constant C₁₁": -22, "elastic constant C₁₂": -18.9, "elastic constant C₄₄": -4.0}}, {"method": "vdW-DF3-opt2", "program": "VASP 6.6.1", "structure_from": "vdW-DF3-opt2", "calculation": "small strains", "values": {"bulk modulus": 91.0, "isotropic shear modulus": 62.3, "isotropic Young's modulus": 152, "isotropic Poisson's ratio": 0.221, "elastic constant C₁₁": 154, "elastic constant C₁₂": 59.5, "elastic constant C₄₄": 75.0}, "minus_measured": {"bulk modulus": -6.8, "isotropic shear modulus": -4.2, "isotropic Young's modulus": -8, "isotropic Poisson's ratio": -0.002, "elastic constant C₁₁": -12, "elastic constant C₁₂": -4.4, "elastic constant C₄₄": -4.5}}], "meta-GGAs": [{"method": "LAK", "program": "VASP 6.6.1", "structure_from": "LAK", "calculation": "small strains", "values": {"bulk modulus": 97.1, "isotropic shear modulus": 75.1, "isotropic Young's modulus": 179, "isotropic Poisson's ratio": 0.192, "elastic constant C₁₁": 175, "elastic constant C₁₂": 58.0, "elastic constant C₄₄": 88.6}, "minus_measured": {"bulk modulus": -0.7, "isotropic shear modulus": 8.6, "isotropic Young's modulus": 19, "isotropic Poisson's ratio": -0.031, "elastic constant C₁₁": 9, "elastic constant C₁₂": -5.9, "elastic constant C₄₄": 9.1}}, {"method": "MS2", "program": "VASP 6.6.1", "structure_from": "MS2", "calculation": "small strains", "values": {"bulk modulus": 101, "isotropic shear modulus": 71.2, "isotropic Young's modulus": 173, "isotropic Poisson's ratio": 0.214, "elastic constant C₁₁": 173, "elastic constant C₁₂": 64.8, "elastic constant C₄₄": 85.5}, "minus_measured": {"bulk modulus": 3, "isotropic shear modulus": 4.7, "isotropic Young's modulus": 13, "isotropic Poisson's ratio": -0.009, "elastic constant C₁₁": 7, "elastic constant C₁₂": 0.9, "elastic constant C₄₄": 6.0}}, {"method": "OFR2", "program": "VASP 6.6.1", "structure_from": "OFR2", "calculation": "small strains", "values": {"bulk modulus": 95.4, "isotropic shear modulus": 65.8, "isotropic Young's modulus": 160, "isotropic Poisson's ratio": 0.22, "elastic constant C₁₁": 162, "elastic constant C₁₂": 62.2, "elastic constant C₄₄": 79.2}, "minus_measured": {"bulk modulus": -2.4, "isotropic shear modulus": -0.7, "isotropic Young's modulus": 0, "isotropic Poisson's ratio": -0.003, "elastic constant C₁₁": -4, "elastic constant C₁₂": -1.7, "elastic constant C₄₄": -0.3}}, {"method": "revTPSS", "program": "VASP 6.6.1", "structure_from": "revTPSS", "calculation": "small strains", "values": {"bulk modulus": 93.6, "isotropic shear modulus": 62.8, "isotropic Young's modulus": 154, "isotropic Poisson's ratio": 0.226, "elastic constant C₁₁": 157, "elastic constant C₁₂": 61.9, "elastic constant C₄₄": 75.6}, "minus_measured": {"bulk modulus": -4.2, "isotropic shear modulus": -3.7, "isotropic Young's modulus": -6, "isotropic Poisson's ratio": 0.003, "elastic constant C₁₁": -9, "elastic constant C₁₂": -2.0, "elastic constant C₄₄": -3.9}}, {"method": "r²SCAN", "program": "our DFT code", "structure_from": "r²SCAN", "calculation": "small strains", "values": {"bulk modulus": 96.9, "isotropic shear modulus": 68.5, "isotropic Young's modulus": 166, "isotropic Poisson's ratio": 0.214, "elastic constant C₁₁": 168, "elastic constant C₁₂": 61.5, "elastic constant C₄₄": 81.3}, "minus_measured": {"bulk modulus": -0.9, "isotropic shear modulus": 2.0, "isotropic Young's modulus": 6, "isotropic Poisson's ratio": -0.009, "elastic constant C₁₁": 2, "elastic constant C₁₂": -2.4, "elastic constant C₄₄": 1.8}, "vCPU_hours": 0.013, "longest_run": "Our DFT code, r²SCAN relaxation in a fixed cell for the elastic constants (2 atoms, 11×11×11 k-mesh, 3 steps): 6 s on 4 vCPUs (Intel Xeon)"}, {"method": "r²SCAN", "program": "VASP 6.6.1", "structure_from": "r²SCAN", "calculation": "small strains", "values": {"bulk modulus": 97.3, "isotropic shear modulus": 69.2, "isotropic Young's modulus": 168, "isotropic Poisson's ratio": 0.212, "elastic constant C₁₁": 169, "elastic constant C₁₂": 61.6, "elastic constant C₄₄": 82.3}, "minus_measured": {"bulk modulus": -0.5, "isotropic shear modulus": 2.7, "isotropic Young's modulus": 8, "isotropic Poisson's ratio": -0.011, "elastic constant C₁₁": 3, "elastic constant C₁₂": -2.3, "elastic constant C₄₄": 2.8}}, {"method": "r²SCAN+D3", "program": "our DFT code", "structure_from": "r²SCAN+D3", "calculation": "small strains", "values": {"bulk modulus": 97.8, "isotropic shear modulus": 69.0, "isotropic Young's modulus": 168, "isotropic Poisson's ratio": 0.214, "elastic constant C₁₁": 169, "elastic constant C₁₂": 62.3, "elastic constant C₄₄": 82.2}, "minus_measured": {"bulk modulus": 0.0, "isotropic shear modulus": 2.5, "isotropic Young's modulus": 8, "isotropic Poisson's ratio": -0.009, "elastic constant C₁₁": 3, "elastic constant C₁₂": -1.6, "elastic constant C₄₄": 2.7}, "vCPU_hours": 0.011, "longest_run": "Our DFT code, r²SCAN+D3 relaxation in a fixed cell for the elastic constants (2 atoms, 11×11×11 k-mesh, 3 steps): 5 s on 4 vCPUs (Intel Xeon)"}, {"method": "r²SCAN+D4", "program": "our DFT code", "structure_from": "r²SCAN+D4", "calculation": "small strains", "values": {"bulk modulus": 98.4, "isotropic shear modulus": 68.9, "isotropic Young's modulus": 168, "isotropic Poisson's ratio": 0.216, "elastic constant C₁₁": 169, "elastic constant C₁₂": 62.9, "elastic constant C₄₄": 81.9}, "minus_measured": {"bulk modulus": 0.6, "isotropic shear modulus": 2.4, "isotropic Young's modulus": 8, "isotropic Poisson's ratio": -0.007, "elastic constant C₁₁": 3, "elastic constant C₁₂": -1.0, "elastic constant C₄₄": 2.4}, "vCPU_hours": 0.02, "longest_run": "Our DFT code, r²SCAN+D4 relaxation in a fixed cell for the elastic constants (2 atoms, 11×11×11 k-mesh, 3 steps): 7 s on 4 vCPUs (Intel Xeon)"}, {"method": "r²SCAN+rVV10", "program": "our DFT code", "structure_from": "r²SCAN+rVV10", "calculation": "small strains", "values": {"bulk modulus": 98.5, "isotropic shear modulus": 68.2, "isotropic Young's modulus": 166, "isotropic Poisson's ratio": 0.219, "elastic constant C₁₁": 168, "elastic constant C₁₂": 63.5, "elastic constant C₄₄": 81.1}, "minus_measured": {"bulk modulus": 0.7, "isotropic shear modulus": 1.7, "isotropic Young's modulus": 6, "isotropic Poisson's ratio": -0.004, "elastic constant C₁₁": 2, "elastic constant C₁₂": -0.4, "elastic constant C₄₄": 1.6}, "vCPU_hours": 0.016, "longest_run": "Our DFT code, r²SCAN+rVV10 relaxation in a fixed cell for the elastic constants (2 atoms, 11×11×11 k-mesh, 3 steps): 7 s on 4 vCPUs (Intel Xeon)"}, {"method": "r²SCAN, Reuss's bound at 300 K", "program": "Our DFT code; the learned potential PET-OMAD; the learned potential PET-MAD; the learned potential PET-OMat", "structure_from": "r²SCAN", "calculation": "quasi-harmonic phonons", "notes": ["Learned potentials only chose its wavevectors and screened its stability."], "values": {"bulk modulus": 95.1}, "details": {"bulk modulus": "and 97.0 at 0 K without vibrations"}, "minus_measured": {"bulk modulus": -2.7}, "vCPU_hours": 2.1, "longest_run": "Our DFT code, r²SCAN single point (12 atoms, 216 k-points): 48 s on 16 vCPUs (Intel Xeon)"}, {"method": "SCAN", "program": "VASP 6.6.1", "structure_from": "SCAN", "calculation": "small strains", "values": {"bulk modulus": 100, "isotropic shear modulus": 70.7, "isotropic Young's modulus": 172, "isotropic Poisson's ratio": 0.214, "elastic constant C₁₁": 172, "elastic constant C₁₂": 64.0, "elastic constant C₄₄": 84.5}, "minus_measured": {"bulk modulus": 2, "isotropic shear modulus": 4.2, "isotropic Young's modulus": 12, "isotropic Poisson's ratio": -0.009, "elastic constant C₁₁": 6, "elastic constant C₁₂": 0.1, "elastic constant C₄₄": 5.0}}], "hybrid functionals": [{"method": "B3LYP", "program": "our DFT code", "structure_from": "B3LYP", "calculation": "small strains in a hybrid", "notes": ["Our DFT code strained the relaxed crystal in B3LYP. Its stresses are corrected for a coarse k-mesh by runs of r²SCAN."], "values": {"bulk modulus": 89.3, "isotropic shear modulus": 70.4, "isotropic Young's modulus": 167, "isotropic Poisson's ratio": 0.188, "elastic constant C₁₁": 163, "elastic constant C₁₂": 52.5, "elastic constant C₄₄": 82.9}, "minus_measured": {"bulk modulus": -8.5, "isotropic shear modulus": 3.9, "isotropic Young's modulus": 7, "isotropic Poisson's ratio": -0.035, "elastic constant C₁₁": -3, "elastic constant C₁₂": -11.4, "elastic constant C₄₄": 3.4}, "vCPU_hours": 0.15, "longest_run": "Our DFT code, B3LYP relaxation in a fixed cell for the elastic constants (2 atoms, 6×6×6 k-mesh, 3 steps): 21 s on 16 vCPUs (Intel Xeon)"}, {"method": "HSE06", "program": "our DFT code", "structure_from": "HSE06", "calculation": "small strains in HSE06", "notes": ["Our DFT code strained the relaxed crystal in HSE06. Its stresses are corrected for a coarse k-mesh by runs of r²SCAN."], "values": {"bulk modulus": 97.8, "isotropic shear modulus": 68.6, "isotropic Young's modulus": 167, "isotropic Poisson's ratio": 0.216, "elastic constant C₁₁": 169, "elastic constant C₁₂": 62.4, "elastic constant C₄₄": 81.5}, "minus_measured": {"bulk modulus": 0.0, "isotropic shear modulus": 2.1, "isotropic Young's modulus": 7, "isotropic Poisson's ratio": -0.007, "elastic constant C₁₁": 3, "elastic constant C₁₂": -1.5, "elastic constant C₄₄": 2.0}, "vCPU_hours": 0.093, "longest_run": "Our DFT code, r²SCAN relaxation in a fixed cell for the elastic constants (2 atoms, 11×11×11 k-mesh, 3 steps): 18 s on 4 vCPUs (Intel Xeon)"}, {"method": "HSE06+D3", "program": "our DFT code", "structure_from": "HSE06+D3", "calculation": "small strains in HSE06", "notes": ["Our DFT code strained the relaxed crystal in HSE06+D3. Its stresses are corrected for a coarse k-mesh by runs of r²SCAN+rVV10."], "values": {"bulk modulus": 102, "isotropic shear modulus": 69.9, "isotropic Young's modulus": 171, "isotropic Poisson's ratio": 0.22, "elastic constant C₁₁": 173, "elastic constant C₁₂": 66.2, "elastic constant C₄₄": 84.0}, "minus_measured": {"bulk modulus": 4, "isotropic shear modulus": 3.4, "isotropic Young's modulus": 11, "isotropic Poisson's ratio": -0.003, "elastic constant C₁₁": 7, "elastic constant C₁₂": 2.3, "elastic constant C₄₄": 4.5}, "vCPU_hours": 0.1, "longest_run": "Our DFT code, HSE06+D3 relaxation in a fixed cell for the elastic constants (2 atoms, 6×6×6 k-mesh, 2 steps): 8 s on 16 vCPUs (Intel Xeon)"}, {"method": "HSEsol", "program": "our DFT code", "structure_from": "HSEsol", "calculation": "small strains in a hybrid", "notes": ["Our DFT code strained the relaxed crystal in HSEsol. Its stresses are corrected for a coarse k-mesh by runs of r²SCAN."], "values": {"bulk modulus": 101, "isotropic shear modulus": 68.2, "isotropic Young's modulus": 167, "isotropic Poisson's ratio": 0.225, "elastic constant C₁₁": 171, "elastic constant C₁₂": 66.0, "elastic constant C₄₄": 81.2}, "minus_measured": {"bulk modulus": 3, "isotropic shear modulus": 1.7, "isotropic Young's modulus": 7, "isotropic Poisson's ratio": 0.002, "elastic constant C₁₁": 5, "elastic constant C₁₂": 2.1, "elastic constant C₄₄": 1.7}, "vCPU_hours": 0.1, "longest_run": "Our DFT code, HSEsol relaxation in a fixed cell for the elastic constants (2 atoms, 6×6×6 k-mesh, 1 step): 13 s on 16 vCPUs (AMD EPYC)"}, {"method": "PBE0", "program": "our DFT code", "structure_from": "PBE0", "calculation": "small strains in a hybrid", "notes": ["Our DFT code strained the relaxed crystal in PBE0. Its stresses are corrected for a coarse k-mesh by runs of r²SCAN."], "values": {"bulk modulus": 98.7, "isotropic shear modulus": 69.2, "isotropic Young's modulus": 168, "isotropic Poisson's ratio": 0.216, "elastic constant C₁₁": 170, "elastic constant C₁₂": 63.1, "elastic constant C₄₄": 82.2}, "minus_measured": {"bulk modulus": 0.9, "isotropic shear modulus": 2.7, "isotropic Young's modulus": 8, "isotropic Poisson's ratio": -0.007, "elastic constant C₁₁": 4, "elastic constant C₁₂": -0.8, "elastic constant C₄₄": 2.7}, "vCPU_hours": 0.1, "longest_run": "Our DFT code, PBE0 relaxation in a fixed cell for the elastic constants (2 atoms, 6×6×6 k-mesh, 1 step): 12 s on 16 vCPUs (AMD EPYC)"}, {"method": "r²SCAN0", "program": "our DFT code", "structure_from": "r²SCAN0", "calculation": "small strains in a hybrid", "notes": ["Our DFT code strained the relaxed crystal in r²SCAN0. Its stresses are corrected for a coarse k-mesh by runs of r²SCAN."], "values": {"bulk modulus": 103, "isotropic shear modulus": 72.5, "isotropic Young's modulus": 176, "isotropic Poisson's ratio": 0.215, "elastic constant C₁₁": 178, "elastic constant C₁₂": 65.4, "elastic constant C₄₄": 85.9}, "minus_measured": {"bulk modulus": 5, "isotropic shear modulus": 6.0, "isotropic Young's modulus": 16, "isotropic Poisson's ratio": -0.008, "elastic constant C₁₁": 12, "elastic constant C₁₂": 1.5, "elastic constant C₄₄": 6.4}, "vCPU_hours": 0.19, "longest_run": "Our DFT code, r²SCAN0 relaxation in a fixed cell for the elastic constants (2 atoms, 6×6×6 k-mesh, 2 steps): 25 s on 16 vCPUs (Intel Xeon)"}, {"method": "r²SCANh", "program": "our DFT code", "structure_from": "r²SCANh", "calculation": "small strains in a hybrid", "notes": ["Our DFT code strained the relaxed crystal in r²SCANh. Its stresses are corrected for a coarse k-mesh by runs of r²SCAN."], "values": {"bulk modulus": 98.9, "isotropic shear modulus": 70.2, "isotropic Young's modulus": 170, "isotropic Poisson's ratio": 0.213, "elastic constant C₁₁": 171, "elastic constant C₁₂": 62.6, "elastic constant C₄₄": 83.4}, "minus_measured": {"bulk modulus": 1.1, "isotropic shear modulus": 3.7, "isotropic Young's modulus": 10, "isotropic Poisson's ratio": -0.01, "elastic constant C₁₁": 5, "elastic constant C₁₂": -1.3, "elastic constant C₄₄": 3.9}, "vCPU_hours": 0.16, "longest_run": "Our DFT code, r²SCANh relaxation in a fixed cell for the elastic constants (2 atoms, 6×6×6 k-mesh, 2 steps): 17 s on 16 vCPUs (Intel Xeon)"}], "the RPA": [{"method": "RPA", "program": "VASP 6.6.1; our DFT code", "structure_from": "r²SCAN", "calculation": "the RPA on the bulk modulus", "uncertainty_of_the_calculation": {"bulk modulus": 3.6}, "values": {"bulk modulus": 98.3}, "minus_measured": {"bulk modulus": 0.5}}], "quantum Monte Carlo and coupled clusters": [{"method": "AFQMC, under hydrostatic pressure", "program": "Our DFT code; VASP 6.6.1", "structure_from": "r²SCAN", "calculation": "AFQMC on the volume", "qualified_as": {"bulk modulus": "in a supercell of 8 atoms, carried to the infinite crystal by the RPA"}, "uncertainty_of_the_calculation": {"bulk modulus": 7}, "notes": ["Our DFT code calculated the energy by auxiliary-field quantum Monte Carlo (AFQMC) at 18.25, 20.17 and 22.29 Å³ per atom, in a supercell of 8 atoms at one k-point, with a basis made from PBEsol's orbitals. VASP carried it to the infinite crystal by the random-phase approximation (RPA) on Hartree–Fock orbitals."], "values": {"bulk modulus": 101}, "minus_measured": {"bulk modulus": 3}}]}}